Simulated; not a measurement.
{"formula": "Na2Zn3(SeO3)4", "space_group": "C2/c", "property": "cell", "units": {"volume": "Å³ per atom", "a": "Å", "b": "Å", "c": "Å", "β": "degrees"}, "notes": ["The measured volume is a single paper's, mostly at room temperature, and other papers' can differ from it by 1 or 2%.", "A calculated cell leaves out zero-point and thermal expansion, unless its method names them.", "The starting structure is a measured one from the Crystallography Open Database, with 42 atoms in the primitive cell.", "The measured cell has been carried to the calculated one's setting, which needn't be its paper's.", "A method without structure_from relaxed the crystal itself. Its time sums all of its runs on this crystal, with any search of magnetic orders. A method with structure_from starts from that ground state, whose runs its time leaves out, and so does one with relaxed_again_from, which then relaxes the crystal by its own method. Runs on elements and free atoms, which many crystals share, are mostly left out too. Machines differ, so like runs' times can differ severalfold. K-points are counted before symmetry."], "measured": [{"quantity": "volume", "value": 14.16, "conditions": "at 293 K", "source": "Lü et al., Journal of Solid State Chemistry, 2016; COD 1560651"}, {"quantity": "a", "value": 12.141, "conditions": "at 293 K", "source": "Lü et al., Journal of Solid State Chemistry, 2016; COD 1560651"}, {"quantity": "b", "value": 6.731, "conditions": "at 293 K", "source": "Lü et al., Journal of Solid State Chemistry, 2016; COD 1560651"}, {"quantity": "c", "value": 14.552, "conditions": "at 293 K", "source": "Lü et al., Journal of Solid State Chemistry, 2016; COD 1560651"}, {"quantity": "β", "value": 90.17, "conditions": "at 293 K", "source": "Lü et al., Journal of Solid State Chemistry, 2016; COD 1560651"}], "calculated": {"the local density approximation": [{"method": "LDA", "program": "our DFT code", "values": {"volume": 13.19, "a": 11.74, "b": 6.544, "c": 14.422, "β": 90.8}, "minus_measured": {"volume": -0.97, "a": -0.401, "b": -0.187, "c": -0.13, "β": 0.63}, "volume_above_measured_percent": -6.8, "vCPU_hours": 0.76, "longest_run": "Our DFT code, LDA single point with band energies (42 atoms, 16 k-points, bands at 67 k-points): 77 s on 16 vCPUs (Intel Xeon)"}], "GGAs": [{"method": "AM05", "program": "VASP 6.6.1", "values": {"volume": 14.91, "a": 12.618, "b": 6.704, "c": 14.803, "β": 89.83}, "minus_measured": {"volume": 0.75, "a": 0.477, "b": -0.027, "c": 0.251, "β": -0.34}, "volume_above_measured_percent": 5.3}, {"method": "BLYP", "program": "our DFT code", "values": {"volume": 16.08, "a": 12.953, "b": 6.873, "c": 15.174, "β": 89.89}, "minus_measured": {"volume": 1.92, "a": 0.812, "b": 0.142, "c": 0.622, "β": -0.28}, "volume_above_measured_percent": 13.6, "vCPU_hours": 0.69, "longest_run": "Our DFT code, BLYP single point (42 atoms, 16 k-points, spin-polarised): 54 s on 4 vCPUs (AMD EPYC)"}, {"method": "PBE", "program": "VASP 6.6.1", "values": {"volume": 15.35, "a": 12.705, "b": 6.788, "c": 14.953, "β": 89.94}, "minus_measured": {"volume": 1.19, "a": 0.564, "b": 0.057, "c": 0.401, "β": -0.23}, "volume_above_measured_percent": 8.4}, {"method": "PBE", "program": "our DFT code", "values": {"volume": 15.33, "a": 12.704, "b": 6.78, "c": 14.946, "β": 89.99}, "minus_measured": {"volume": 1.17, "a": 0.563, "b": 0.049, "c": 0.394, "β": -0.18}, "volume_above_measured_percent": 8.3, "vCPU_hours": 0.79, "longest_run": "Our DFT code, PBE single point (42 atoms, 16 k-points, spin-polarised): 52 s on 4 vCPUs (AMD EPYC)"}, {"method": "PBEsol", "program": "our DFT code", "values": {"volume": 14.21, "a": 12.23, "b": 6.649, "c": 14.681, "β": 90.25}, "minus_measured": {"volume": 0.05, "a": 0.089, "b": -0.082, "c": 0.129, "β": 0.08}, "volume_above_measured_percent": 0.4, "vCPU_hours": 1.1, "longest_run": "Our DFT code, PBEsol single point with band energies (42 atoms, 16 k-points, bands at 27 k-points): 62 s on 16 vCPUs (Intel Xeon)"}, {"method": "PBEsol", "program": "VASP 6.6.1", "values": {"volume": 14.28, "a": 12.265, "b": 6.651, "c": 14.702, "β": 90.15}, "minus_measured": {"volume": 0.12, "a": 0.124, "b": -0.08, "c": 0.15, "β": -0.02}, "volume_above_measured_percent": 0.9}, {"method": "revPBE", "program": "our DFT code", "values": {"volume": 16.51, "a": 13.285, "b": 6.901, "c": 15.125, "β": 89.79}, "minus_measured": {"volume": 2.35, "a": 1.144, "b": 0.17, "c": 0.573, "β": -0.38}, "volume_above_measured_percent": 16.6, "vCPU_hours": 0.63, "longest_run": "Our DFT code, revPBE single point (42 atoms, 72 k-points): 60 s on 16 vCPUs (Intel Xeon)"}, {"method": "RPBE", "program": "our DFT code", "values": {"volume": 16.75, "a": 13.378, "b": 6.935, "c": 15.165, "β": 89.77}, "minus_measured": {"volume": 2.59, "a": 1.237, "b": 0.204, "c": 0.613, "β": -0.4}, "volume_above_measured_percent": 18.3, "vCPU_hours": 1.0, "longest_run": "Our DFT code, RPBE relaxation (42 atoms, 16 k-points, 7 steps): 90 s on 16 vCPUs (Intel Xeon)"}], "GGAs with dispersion forces": [{"method": "BEEF-vdW", "program": "VASP 6.6.1", "values": {"volume": 15.5, "a": 12.745, "b": 6.822, "c": 14.971, "β": 89.93}, "minus_measured": {"volume": 1.34, "a": 0.604, "b": 0.091, "c": 0.419, "β": -0.24}, "volume_above_measured_percent": 9.5}, {"method": "optB86b-vdW", "program": "VASP 6.6.1", "values": {"volume": 14.2, "a": 12.119, "b": 6.69, "c": 14.709, "β": 90.55}, "minus_measured": {"volume": 0.04, "a": -0.022, "b": -0.041, "c": 0.157, "β": 0.38}, "volume_above_measured_percent": 0.3}, {"method": "optB88-vdW", "program": "VASP 6.6.1", "values": {"volume": 14.32, "a": 12.143, "b": 6.7, "c": 14.783, "β": 90.62}, "minus_measured": {"volume": 0.16, "a": 0.002, "b": -0.031, "c": 0.231, "β": 0.45}, "volume_above_measured_percent": 1.1}, {"method": "PBE+D3", "program": "our DFT code", "values": {"volume": 14.31, "a": 12.165, "b": 6.696, "c": 14.753, "β": 90.58}, "minus_measured": {"volume": 0.15, "a": 0.024, "b": -0.035, "c": 0.201, "β": 0.41}, "volume_above_measured_percent": 1.1, "vCPU_hours": 0.82, "longest_run": "Our DFT code, PBE+D3 single point (42 atoms, 16 k-points, spin-polarised): 51 s on 4 vCPUs (AMD EPYC)"}, {"method": "rev-vdW-DF2", "program": "VASP 6.6.1", "values": {"volume": 14.31, "a": 12.172, "b": 6.691, "c": 14.764, "β": 90.53}, "minus_measured": {"volume": 0.15, "a": 0.031, "b": -0.04, "c": 0.212, "β": 0.36}, "volume_above_measured_percent": 1.1}, {"method": "revPBE+D3", "program": "our DFT code", "values": {"volume": 14.25, "a": 12.096, "b": 6.707, "c": 14.76, "β": 90.81}, "minus_measured": {"volume": 0.09, "a": -0.045, "b": -0.024, "c": 0.208, "β": 0.64}, "volume_above_measured_percent": 0.7, "vCPU_hours": 1.1, "longest_run": "Our DFT code, revPBE+D3 single point (42 atoms, 72 k-points): 67 s on 16 vCPUs (Intel Xeon)"}, {"method": "rVV10", "program": "VASP 6.6.1", "values": {"volume": 14.47, "a": 12.153, "b": 6.711, "c": 14.902, "β": 90.66}, "minus_measured": {"volume": 0.31, "a": 0.012, "b": -0.02, "c": 0.35, "β": 0.49}, "volume_above_measured_percent": 2.2}, {"method": "vdW-DF-cx", "program": "VASP 6.6.1", "values": {"volume": 14.19, "a": 12.168, "b": 6.673, "c": 14.684, "β": 90.39}, "minus_measured": {"volume": 0.03, "a": 0.027, "b": -0.058, "c": 0.132, "β": 0.22}, "volume_above_measured_percent": 0.3}, {"method": "vdW-DF2", "program": "VASP 6.6.1", "values": {"volume": 15.42, "a": 12.511, "b": 6.814, "c": 15.192, "β": 90.63}, "minus_measured": {"volume": 1.26, "a": 0.37, "b": 0.083, "c": 0.64, "β": 0.46}, "volume_above_measured_percent": 8.9}, {"method": "vdW-DF3-opt2", "program": "VASP 6.6.1", "values": {"volume": 14.12, "a": 12.082, "b": 6.671, "c": 14.72, "β": 90.63}, "minus_measured": {"volume": -0.04, "a": -0.059, "b": -0.06, "c": 0.168, "β": 0.46}, "volume_above_measured_percent": -0.2}], "meta-GGAs": [{"method": "LAK", "program": "VASP 6.6.1", "values": {"volume": 14.38, "a": 12.207, "b": 6.75, "c": 14.664, "β": 90.41}, "minus_measured": {"volume": 0.22, "a": 0.066, "b": 0.019, "c": 0.112, "β": 0.24}, "volume_above_measured_percent": 1.6}, {"method": "MS2", "program": "VASP 6.6.1", "values": {"volume": 14.28, "a": 12.321, "b": 6.687, "c": 14.561, "β": 89.77}, "minus_measured": {"volume": 0.12, "a": 0.18, "b": -0.044, "c": 0.009, "β": -0.4}, "volume_above_measured_percent": 0.9}, {"method": "revTPSS", "program": "VASP 6.6.1", "values": {"volume": 14.53, "a": 12.361, "b": 6.751, "c": 14.63, "β": 89.87}, "minus_measured": {"volume": 0.37, "a": 0.22, "b": 0.02, "c": 0.078, "β": -0.3}, "volume_above_measured_percent": 2.7}, {"method": "r²SCAN", "program": "our DFT code", "values": {"volume": 14.2, "a": 12.209, "b": 6.704, "c": 14.573, "β": 90.2}, "minus_measured": {"volume": 0.04, "a": 0.068, "b": -0.027, "c": 0.021, "β": 0.03}, "volume_above_measured_percent": 0.3, "vCPU_hours": 0.69, "longest_run": "Our DFT code, r²SCAN single point (42 atoms, 72 k-points): 39 s on 16 vCPUs (Intel Xeon)"}, {"method": "r²SCAN", "program": "VASP 6.6.1", "values": {"volume": 14.16, "a": 12.173, "b": 6.711, "c": 14.563, "β": 90.28}, "minus_measured": {"volume": 0.0, "a": 0.032, "b": -0.02, "c": 0.011, "β": 0.11}, "volume_above_measured_percent": 0.0}, {"method": "r²SCAN+D3", "program": "our DFT code", "values": {"volume": 13.77, "a": 11.96, "b": 6.687, "c": 14.462, "β": 90.5}, "minus_measured": {"volume": -0.39, "a": -0.181, "b": -0.044, "c": -0.09, "β": 0.33}, "volume_above_measured_percent": -2.8, "vCPU_hours": 0.9, "longest_run": "Our DFT code, r²SCAN+D3 single point (42 atoms, 72 k-points): 60 s on 16 vCPUs (Intel Xeon)"}, {"method": "r²SCAN+D4", "program": "our DFT code", "values": {"volume": 13.85, "a": 12.01, "b": 6.687, "c": 14.489, "β": 90.44}, "minus_measured": {"volume": -0.31, "a": -0.131, "b": -0.044, "c": -0.063, "β": 0.27}, "volume_above_measured_percent": -2.2, "vCPU_hours": 1.0, "longest_run": "Our DFT code, r²SCAN+D4 single point with band energies (42 atoms, 16 k-points, bands at 30 k-points): 60 s on 16 vCPUs (Intel Xeon)"}, {"method": "r²SCAN+rVV10", "program": "our DFT code", "values": {"volume": 13.69, "a": 11.915, "b": 6.69, "c": 14.428, "β": 90.45}, "minus_measured": {"volume": -0.47, "a": -0.226, "b": -0.041, "c": -0.124, "β": 0.28}, "volume_above_measured_percent": -3.3, "vCPU_hours": 0.79, "longest_run": "Our DFT code, r²SCAN+rVV10 single point with band energies (42 atoms, 16 k-points, bands at 26 k-points): 36 s on 16 vCPUs (Intel Xeon)"}, {"method": "SCAN", "program": "VASP 6.6.1", "values": {"volume": 14.0, "a": 12.099, "b": 6.689, "c": 14.535, "β": 90.42}, "minus_measured": {"volume": -0.16, "a": -0.042, "b": -0.042, "c": -0.017, "β": 0.25}, "volume_above_measured_percent": -1.1}], "hybrid functionals": [{"method": "B3LYP", "program": "our DFT code", "values": {"volume": 15.37, "a": 12.736, "b": 6.787, "c": 14.937, "β": 89.83}, "minus_measured": {"volume": 1.21, "a": 0.595, "b": 0.056, "c": 0.385, "β": -0.34}, "volume_above_measured_percent": 8.6, "vCPU_hours": 2.1, "longest_run": "Our DFT code, B3LYP relaxation (42 atoms, 9 k-points, 8 steps): 2.1 min on 16 vCPUs (AMD EPYC)"}, {"method": "HSE06", "program": "our DFT code", "values": {"volume": 14.8, "a": 12.547, "b": 6.725, "c": 14.734, "β": 90}, "minus_measured": {"volume": 0.64, "a": 0.406, "b": -0.006, "c": 0.182, "β": -0.17}, "volume_above_measured_percent": 4.5, "vCPU_hours": 2.6, "longest_run": "Our DFT code, HSE06 relaxation (42 atoms, 9 k-points, 9 steps): 3.5 min on 16 vCPUs (Intel Xeon)"}, {"method": "HSE06", "program": "VASP 6.6.1", "values": {"volume": 14.84, "a": 12.555, "b": 6.732, "c": 14.744, "β": 89.91}, "minus_measured": {"volume": 0.68, "a": 0.414, "b": 0.001, "c": 0.192, "β": -0.26}, "volume_above_measured_percent": 4.8}, {"method": "HSE06+D3", "program": "our DFT code", "values": {"volume": 13.75, "a": 11.95, "b": 6.667, "c": 14.496, "β": 90.51}, "minus_measured": {"volume": -0.41, "a": -0.191, "b": -0.064, "c": -0.056, "β": 0.34}, "volume_above_measured_percent": -2.9, "vCPU_hours": 1.9, "longest_run": "Our DFT code, HSE06+D3 relaxation (42 atoms, 9 k-points, 9 steps): 1.9 min on 16 vCPUs (AMD EPYC)"}, {"method": "HSEsol", "program": "our DFT code", "values": {"volume": 14.01, "a": 12.191, "b": 6.642, "c": 14.53, "β": 90.21}, "minus_measured": {"volume": -0.15, "a": 0.05, "b": -0.089, "c": -0.022, "β": 0.04}, "volume_above_measured_percent": -1.1, "vCPU_hours": 6.8, "longest_run": "Our DFT code, HSEsol relaxation (42 atoms, 9 k-points, 7 steps): 18 min on 16 vCPUs (AMD EPYC)"}, {"method": "PBE0", "program": "our DFT code", "values": {"volume": 14.75, "a": 12.528, "b": 6.719, "c": 14.722, "β": 89.99}, "minus_measured": {"volume": 0.59, "a": 0.387, "b": -0.012, "c": 0.17, "β": -0.18}, "volume_above_measured_percent": 4.2, "vCPU_hours": 2.8, "longest_run": "Our DFT code, PBE0 relaxation (42 atoms, 9 k-points, 9 steps): 5.1 min on 16 vCPUs (Intel Xeon)"}, {"method": "r²SCAN0", "program": "our DFT code", "values": {"volume": 14.04, "a": 12.179, "b": 6.684, "c": 14.484, "β": 90.09}, "minus_measured": {"volume": -0.12, "a": 0.038, "b": -0.047, "c": -0.068, "β": -0.08}, "volume_above_measured_percent": -0.9, "vCPU_hours": 2.6, "longest_run": "Our DFT code, r²SCAN0 relaxation (42 atoms, 9 k-points, 7 steps): 2.8 min on 16 vCPUs (Intel Xeon)"}, {"method": "r²SCANh", "program": "our DFT code", "values": {"volume": 14.14, "a": 12.202, "b": 6.699, "c": 14.526, "β": 90.13}, "minus_measured": {"volume": -0.02, "a": 0.061, "b": -0.032, "c": -0.026, "β": -0.04}, "volume_above_measured_percent": -0.1, "vCPU_hours": 1.9, "longest_run": "Our DFT code, r²SCANh relaxation (42 atoms, 9 k-points, 5 steps): 1.8 min on 16 vCPUs (Intel Xeon)"}]}, "without_a_value": [{"methods": ["r²SCAN in ABINIT"]}, {"methods": ["r²SCAN-L in VASP"], "why": "Our set-up doesn't run it."}, {"methods": ["OFR2 in VASP"], "why": "Our set-up doesn't run it."}]}